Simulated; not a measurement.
{"formula": "Ca3Al2Si3O12", "space_group": "Ia-3d", "property": "cell", "units": {"volume": "Å³ per atom", "a": "Å"}, "notes": ["The measured volume is a single paper's, mostly at room temperature, and other papers' can differ from it by 1 or 2%.", "A calculated cell leaves out zero-point and thermal expansion, unless its method names them.", "The starting structure is a measured one from the Crystallography Open Database, with 80 atoms in the primitive cell.", "A method without structure_from relaxed the crystal itself. Its time sums all of its runs on this crystal, with any search of magnetic orders. A method with structure_from starts from that ground state, whose runs its time leaves out, and so does one with relaxed_again_from, which then relaxes the crystal by its own method. Runs on elements and free atoms, which many crystals share, are mostly left out too. Machines differ, so like runs' times can differ severalfold. K-points are counted before symmetry."], "measured": [{"quantity": "volume", "value": 10.39, "conditions": "at 293 K", "source": "Geiger and Armbruster, American Mineralogist 82, 740, 1997; COD 9001868"}, {"quantity": "a", "value": 11.847, "conditions": "at 293 K", "source": "Geiger and Armbruster, American Mineralogist 82, 740, 1997; COD 9001868"}], "calculated": {"the local density approximation": [{"method": "LDA", "program": "our DFT code", "values": {"volume": 10.04, "a": 11.713}, "minus_measured": {"volume": -0.35, "a": -0.134}, "volume_above_measured_percent": -3.3, "vCPU_hours": 0.3, "longest_run": "Our DFT code, LDA single point with band energies (80 atoms, 3×3×3 k-mesh, bands at 2 k-points): 20 s on 4 vCPUs (Intel Xeon)"}], "GGAs": [{"method": "AM05", "program": "VASP 6.6.1", "values": {"volume": 10.43, "a": 11.863}, "minus_measured": {"volume": 0.04, "a": 0.016}, "volume_above_measured_percent": 0.4}, {"method": "BLYP", "program": "our DFT code", "values": {"volume": 10.92, "a": 12.045}, "minus_measured": {"volume": 0.53, "a": 0.198}, "volume_above_measured_percent": 5.1, "vCPU_hours": 0.4, "longest_run": "Our DFT code, BLYP single point with band energies (80 atoms, 3×3×3 k-mesh, bands at 2 k-points): 26 s on 16 vCPUs (Intel Xeon)"}, {"method": "PBE", "program": "our DFT code", "values": {"volume": 10.7, "a": 11.962}, "minus_measured": {"volume": 0.31, "a": 0.115}, "volume_above_measured_percent": 2.9, "vCPU_hours": 0.35, "longest_run": "Our DFT code, PBE relaxation (80 atoms, 3×3×3 k-mesh, 6 steps): 21 s on 16 vCPUs (AMD EPYC)"}, {"method": "PBEsol", "program": "our DFT code", "values": {"volume": 10.37, "a": 11.839}, "minus_measured": {"volume": -0.02, "a": -0.008}, "volume_above_measured_percent": -0.2, "vCPU_hours": 0.3, "longest_run": "Our DFT code, PBEsol single point (80 atoms, 4×4×4 k-mesh): 17 s on 16 vCPUs (Intel Xeon)"}, {"method": "revPBE", "program": "our DFT code", "values": {"volume": 10.93, "a": 12.047}, "minus_measured": {"volume": 0.54, "a": 0.2}, "volume_above_measured_percent": 5.2, "vCPU_hours": 0.32, "longest_run": "Our DFT code, revPBE single point (80 atoms, 3×3×3 k-mesh, spin-polarised): 22 s on 16 vCPUs (AMD EPYC)"}, {"method": "RPBE", "program": "our DFT code", "values": {"volume": 11.01, "a": 12.077}, "minus_measured": {"volume": 0.62, "a": 0.23}, "volume_above_measured_percent": 5.9, "vCPU_hours": 0.59, "longest_run": "Our DFT code, RPBE single point (80 atoms, 3×3×3 k-mesh, spin-polarised): 53 s on 16 vCPUs (Intel Xeon)"}, {"method": "PBEsol, at 300 K with vibrations, on the crystal relaxed again in that", "program": "Our DFT code; the learned potential PET-OMAD; the learned potential PET-MAD; the learned potential PET-OMat", "relaxed_again_from": "r²SCAN", "calculation": "quasi-harmonic phonons", "notes": ["Learned potentials only chose its wavevectors and screened its stability."], "values": {"volume": 10.5}, "details": {"volume": "and 10.37 without them"}, "minus_measured": {"volume": 0.11}, "vCPU_hours": 4.7, "longest_run": "Our DFT code, PBEsol single point (160 atoms, 8 k-points): 62 s on 16 vCPUs (Intel Xeon)"}], "GGAs with dispersion forces": [{"method": "BEEF-vdW", "program": "VASP 6.6.1", "values": {"volume": 10.73, "a": 11.974}, "minus_measured": {"volume": 0.34, "a": 0.127}, "volume_above_measured_percent": 3.3}, {"method": "optB86b-vdW", "program": "VASP 6.6.1", "values": {"volume": 10.48, "a": 11.881}, "minus_measured": {"volume": 0.09, "a": 0.034}, "volume_above_measured_percent": 0.9}, {"method": "optB88-vdW", "program": "VASP 6.6.1", "values": {"volume": 10.54, "a": 11.901}, "minus_measured": {"volume": 0.15, "a": 0.054}, "volume_above_measured_percent": 1.4}, {"method": "PBE+D3", "program": "our DFT code", "values": {"volume": 10.46, "a": 11.872}, "minus_measured": {"volume": 0.07, "a": 0.025}, "volume_above_measured_percent": 0.6, "vCPU_hours": 0.55, "longest_run": "Our DFT code, PBE+D3 single point (80 atoms, 3×3×3 k-mesh, spin-polarised): 37 s on 16 vCPUs (AMD EPYC)"}, {"method": "rev-vdW-DF2", "program": "VASP 6.6.1", "values": {"volume": 10.5, "a": 11.886}, "minus_measured": {"volume": 0.11, "a": 0.039}, "volume_above_measured_percent": 1.0}, {"method": "revPBE+D3", "program": "our DFT code", "values": {"volume": 10.45, "a": 11.868}, "minus_measured": {"volume": 0.06, "a": 0.021}, "volume_above_measured_percent": 0.5, "vCPU_hours": 0.42, "longest_run": "Our DFT code, revPBE+D3 single point (80 atoms, 4×4×4 k-mesh): 44 s on 16 vCPUs (AMD EPYC)"}, {"method": "rVV10", "program": "VASP 6.6.1", "values": {"volume": 10.69, "a": 11.96}, "minus_measured": {"volume": 0.3, "a": 0.113}, "volume_above_measured_percent": 2.9}, {"method": "vdW-DF-cx", "program": "VASP 6.6.1", "values": {"volume": 10.43, "a": 11.861}, "minus_measured": {"volume": 0.04, "a": 0.014}, "volume_above_measured_percent": 0.4}, {"method": "vdW-DF2", "program": "VASP 6.6.1", "values": {"volume": 10.99, "a": 12.07}, "minus_measured": {"volume": 0.6, "a": 0.223}, "volume_above_measured_percent": 5.8}, {"method": "vdW-DF3-opt2", "program": "VASP 6.6.1", "values": {"volume": 10.45, "a": 11.868}, "minus_measured": {"volume": 0.06, "a": 0.021}, "volume_above_measured_percent": 0.5}], "meta-GGAs": [{"method": "LAK", "program": "VASP 6.6.1", "values": {"volume": 10.48, "a": 11.881}, "minus_measured": {"volume": 0.09, "a": 0.034}, "volume_above_measured_percent": 0.9}, {"method": "MS2", "program": "VASP 6.6.1", "values": {"volume": 10.36, "a": 11.836}, "minus_measured": {"volume": -0.03, "a": -0.011}, "volume_above_measured_percent": -0.3}, {"method": "revTPSS", "program": "VASP 6.6.1", "values": {"volume": 10.49, "a": 11.884}, "minus_measured": {"volume": 0.1, "a": 0.037}, "volume_above_measured_percent": 1.0}, {"method": "r²SCAN", "program": "our DFT code", "values": {"volume": 10.39, "a": 11.846}, "minus_measured": {"volume": 0.0, "a": -0.001}, "volume_above_measured_percent": 0.0, "vCPU_hours": 0.57, "longest_run": "Our DFT code, r²SCAN single point (80 atoms, 3×3×3 k-mesh, spin-polarised): 98 s on 4 vCPUs (Intel Xeon Platinum 8259CL)"}, {"method": "r²SCAN", "program": "VASP 6.6.1", "values": {"volume": 10.37, "a": 11.839}, "minus_measured": {"volume": -0.02, "a": -0.008}, "volume_above_measured_percent": -0.2}, {"method": "r²SCAN+D3", "program": "our DFT code", "values": {"volume": 10.29, "a": 11.806}, "minus_measured": {"volume": -0.1, "a": -0.041}, "volume_above_measured_percent": -1.0, "vCPU_hours": 0.52, "longest_run": "Our DFT code, r²SCAN+D3 single point (80 atoms, 3×3×3 k-mesh, spin-polarised): 51 s on 16 vCPUs (Intel Xeon)"}, {"method": "r²SCAN+D4", "program": "our DFT code", "values": {"volume": 10.31, "a": 11.816}, "minus_measured": {"volume": -0.08, "a": -0.031}, "volume_above_measured_percent": -0.8, "vCPU_hours": 0.55, "longest_run": "Our DFT code, r²SCAN+D4 single point with band energies (80 atoms, 3×3×3 k-mesh, bands at 2 k-points): 44 s on 16 vCPUs (Intel Xeon)"}, {"method": "r²SCAN+rVV10", "program": "our DFT code", "values": {"volume": 10.31, "a": 11.816}, "minus_measured": {"volume": -0.08, "a": -0.031}, "volume_above_measured_percent": -0.8, "vCPU_hours": 0.48, "longest_run": "Our DFT code, r²SCAN+rVV10 single point with band energies (80 atoms, 3×3×3 k-mesh, bands at 2 k-points): 23 s on 16 vCPUs (Intel Xeon)"}, {"method": "SCAN", "program": "VASP 6.6.1", "values": {"volume": 10.31, "a": 11.817}, "minus_measured": {"volume": -0.08, "a": -0.03}, "volume_above_measured_percent": -0.7}, {"method": "r²SCAN, at 300 K with vibrations", "program": "Our DFT code; the learned potential PET-OMAD; the learned potential PET-MAD; the learned potential PET-OMat", "structure_from": "r²SCAN", "calculation": "quasi-harmonic phonons", "notes": ["Learned potentials only chose its wavevectors and screened its stability."], "values": {"volume": 10.51}, "details": {"volume": "and 10.39 without them"}, "minus_measured": {"volume": 0.12}, "vCPU_hours": 6.7, "longest_run": "Our DFT code, r²SCAN single point (160 atoms, 8 k-points): 3.9 min on 16 vCPUs (Intel Xeon)"}], "hybrid functionals": [{"method": "B3LYP", "program": "our DFT code", "values": {"volume": 10.6, "a": 11.926}, "minus_measured": {"volume": 0.21, "a": 0.079}, "volume_above_measured_percent": 2.0, "vCPU_hours": 1.4, "longest_run": "Our DFT code, r²SCAN single point (80 atoms, 3×3×3 k-mesh, spin-polarised): 98 s on 4 vCPUs (Intel Xeon Platinum 8259CL)"}, {"method": "HSE06", "program": "our DFT code", "values": {"volume": 10.4, "a": 11.849}, "minus_measured": {"volume": 0.01, "a": 0.002}, "volume_above_measured_percent": 0.1, "vCPU_hours": 1.4, "longest_run": "Our DFT code, r²SCAN single point (80 atoms, 3×3×3 k-mesh, spin-polarised): 98 s on 4 vCPUs (Intel Xeon Platinum 8259CL)"}, {"method": "HSE06+D3", "program": "our DFT code", "values": {"volume": 10.15, "a": 11.753}, "minus_measured": {"volume": -0.24, "a": -0.094}, "volume_above_measured_percent": -2.4, "vCPU_hours": 1.0, "longest_run": "Our DFT code, HSE06+D3 relaxation (80 atoms, 2×2×2 k-mesh, 5 steps): 43 s on 32 vCPUs (AMD EPYC)"}, {"method": "HSEsol", "program": "our DFT code", "values": {"volume": 10.17, "a": 11.764}, "minus_measured": {"volume": -0.22, "a": -0.083}, "volume_above_measured_percent": -2.1, "vCPU_hours": 4.2, "longest_run": "Our DFT code, HSEsol relaxation (80 atoms, 2×2×2 k-mesh, 5 steps): 5.3 min on 32 vCPUs (AMD EPYC)"}, {"method": "PBE0", "program": "our DFT code", "values": {"volume": 10.39, "a": 11.847}, "minus_measured": {"volume": 0.0, "a": 0.0}, "volume_above_measured_percent": 0.0, "vCPU_hours": 1.2, "longest_run": "Our DFT code, r²SCAN single point (80 atoms, 3×3×3 k-mesh, spin-polarised): 98 s on 4 vCPUs (Intel Xeon Platinum 8259CL)"}, {"method": "r²SCAN0", "program": "our DFT code", "values": {"volume": 10.23, "a": 11.786}, "minus_measured": {"volume": -0.16, "a": -0.061}, "volume_above_measured_percent": -1.5, "vCPU_hours": 1.2, "longest_run": "Our DFT code, r²SCAN single point (80 atoms, 3×3×3 k-mesh, spin-polarised): 98 s on 4 vCPUs (Intel Xeon Platinum 8259CL)"}, {"method": "r²SCANh", "program": "our DFT code", "values": {"volume": 10.32, "a": 11.821}, "minus_measured": {"volume": -0.07, "a": -0.026}, "volume_above_measured_percent": -0.7, "vCPU_hours": 1.3, "longest_run": "Our DFT code, r²SCAN single point (80 atoms, 3×3×3 k-mesh, spin-polarised): 98 s on 4 vCPUs (Intel Xeon Platinum 8259CL)"}]}, "without_a_value": [{"methods": ["OFR2 in VASP"], "why": "Our set-up doesn't run it."}, {"methods": ["AFQMC on the volume, on r²SCAN in our DFT code"], "why": "Our set-up doesn't run it: Its cell has over 168 electrons to be walked, which is too many for the memory that a run is given here."}]}